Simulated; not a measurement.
{"formula": "HoNiSb", "space_group": "F-43m", "property": "cell", "units": {"volume": "Å³ per atom", "a": "Å"}, "notes": ["The measured volume is a single paper's, mostly at room temperature, and other papers' can differ from it by 1 or 2%.", "A calculated cell leaves out zero-point and thermal expansion, unless its method names them.", "The starting structure is a measured one from the Crystallography Open Database, with 3 atoms in the primitive cell.", "Our PAW files hold the 4f electrons of Ho in the core, as those of a trivalent ion, so its 4f moments and levels are left out unless a method treats that shell by name.", "The ground states with a U are in PBE+U (U = 6.2 eV on Ni).", "A method without structure_from relaxed the crystal itself. Its time sums all of its runs on this crystal, with any search of magnetic orders. A method with structure_from starts from that ground state, whose runs its time leaves out, and so does one with relaxed_again_from, which then relaxes the crystal by its own method. Runs on elements and free atoms, which many crystals share, are mostly left out too. Machines differ, so like runs' times can differ severalfold. K-points are counted before symmetry."], "measured": [{"quantity": "volume", "value": 20.74, "conditions": "at an unlisted temperature", "source": "Proc. Rare Earth Res. Conf., 11th 2, 642, 1974; COD 1537832"}, {"quantity": "a", "value": 6.29, "conditions": "at an unlisted temperature", "source": "Proc. Rare Earth Res. Conf., 11th 2, 642, 1974; COD 1537832"}], "calculated": {"the local density approximation": [{"method": "LDA", "program": "our DFT code", "values": {"volume": 19.58, "a": 6.171}, "minus_measured": {"volume": -1.16, "a": -0.119}, "volume_above_measured_percent": -5.6, "vCPU_hours": 0.048, "longest_run": "Our DFT code, LDA relaxation (3 atoms, 7×7×7 k-mesh, 5 steps): 9 s on 4 vCPUs (Intel Xeon)"}], "GGAs": [{"method": "AM05", "program": "VASP 6.6.1", "values": {"volume": 20.22, "a": 6.237}, "minus_measured": {"volume": -0.52, "a": -0.053}, "volume_above_measured_percent": -2.5}, {"method": "BLYP", "program": "our DFT code", "values": {"volume": 22.32, "a": 6.446}, "minus_measured": {"volume": 1.58, "a": 0.156}, "volume_above_measured_percent": 7.6, "vCPU_hours": 0.058, "longest_run": "Our DFT code, BLYP relaxation (3 atoms, 7×7×7 k-mesh, 6 steps): 13 s on 4 vCPUs (Intel Xeon)"}, {"method": "PBE", "program": "VASP 6.6.1", "values": {"volume": 21.2, "a": 6.336}, "minus_measured": {"volume": 0.46, "a": 0.046}, "volume_above_measured_percent": 2.2}, {"method": "PBE", "program": "our DFT code", "values": {"volume": 21.17, "a": 6.334}, "minus_measured": {"volume": 0.43, "a": 0.044}, "volume_above_measured_percent": 2.1, "vCPU_hours": 0.051, "longest_run": "Our DFT code, PBE relaxation (3 atoms, 7×7×7 k-mesh, 5 steps): 11 s on 4 vCPUs (Intel Xeon)"}, {"method": "PBEsol", "program": "our DFT code", "values": {"volume": 20.2, "a": 6.236}, "minus_measured": {"volume": -0.54, "a": -0.054}, "volume_above_measured_percent": -2.6, "vCPU_hours": 0.047, "longest_run": "Our DFT code, PBEsol relaxation (3 atoms, 7×7×7 k-mesh, 5 steps): 9 s on 4 vCPUs (Intel Xeon)"}, {"method": "PBEsol", "program": "VASP 6.6.1", "values": {"volume": 20.2, "a": 6.235}, "minus_measured": {"volume": -0.54, "a": -0.055}, "volume_above_measured_percent": -2.6}, {"method": "revPBE", "program": "our DFT code", "values": {"volume": 21.61, "a": 6.377}, "minus_measured": {"volume": 0.87, "a": 0.087}, "volume_above_measured_percent": 4.2, "vCPU_hours": 0.05, "longest_run": "Our DFT code, revPBE relaxation (3 atoms, 7×7×7 k-mesh, 5 steps): 12 s on 4 vCPUs (Intel Xeon)"}, {"method": "RPBE", "program": "our DFT code", "values": {"volume": 21.78, "a": 6.394}, "minus_measured": {"volume": 1.04, "a": 0.104}, "volume_above_measured_percent": 5.0, "vCPU_hours": 0.047, "longest_run": "Our DFT code, RPBE relaxation (3 atoms, 7×7×7 k-mesh, 5 steps): 11 s on 4 vCPUs (Intel Xeon)"}], "GGAs with dispersion forces": [{"method": "BEEF-vdW", "program": "VASP 6.6.1", "values": {"volume": 21.47, "a": 6.363}, "minus_measured": {"volume": 0.73, "a": 0.073}, "volume_above_measured_percent": 3.5}, {"method": "optB86b-vdW", "program": "VASP 6.6.1", "values": {"volume": 20.69, "a": 6.285}, "minus_measured": {"volume": -0.05, "a": -0.005}, "volume_above_measured_percent": -0.2}, {"method": "optB88-vdW", "program": "VASP 6.6.1", "values": {"volume": 21.05, "a": 6.321}, "minus_measured": {"volume": 0.31, "a": 0.031}, "volume_above_measured_percent": 1.5}, {"method": "PBE+D3", "program": "our DFT code", "values": {"volume": 20.38, "a": 6.254}, "minus_measured": {"volume": -0.36, "a": -0.036}, "volume_above_measured_percent": -1.7, "vCPU_hours": 0.049, "longest_run": "Our DFT code, PBE+D3 relaxation (3 atoms, 7×7×7 k-mesh, 5 steps): 9 s on 4 vCPUs (Intel Xeon)"}, {"method": "rev-vdW-DF2", "program": "VASP 6.6.1", "values": {"volume": 20.73, "a": 6.289}, "minus_measured": {"volume": -0.01, "a": -0.001}, "volume_above_measured_percent": 0.0}, {"method": "revPBE+D3", "program": "our DFT code", "values": {"volume": 20.1, "a": 6.225}, "minus_measured": {"volume": -0.64, "a": -0.065}, "volume_above_measured_percent": -3.1, "vCPU_hours": 0.051, "longest_run": "Our DFT code, revPBE+D3 relaxation (3 atoms, 7×7×7 k-mesh, 5 steps): 10 s on 4 vCPUs (Intel Xeon)"}, {"method": "rVV10", "program": "VASP 6.6.1", "values": {"volume": 21.64, "a": 6.38}, "minus_measured": {"volume": 0.9, "a": 0.09}, "volume_above_measured_percent": 4.3}, {"method": "vdW-DF-cx", "program": "VASP 6.6.1", "values": {"volume": 20.39, "a": 6.255}, "minus_measured": {"volume": -0.35, "a": -0.035}, "volume_above_measured_percent": -1.7}, {"method": "vdW-DF2", "program": "VASP 6.6.1", "values": {"volume": 23.0, "a": 6.511}, "minus_measured": {"volume": 2.26, "a": 0.221}, "volume_above_measured_percent": 10.9}, {"method": "vdW-DF3-opt2", "program": "VASP 6.6.1", "values": {"volume": 20.63, "a": 6.279}, "minus_measured": {"volume": -0.11, "a": -0.011}, "volume_above_measured_percent": -0.5}], "meta-GGAs": [{"method": "LAK", "program": "VASP 6.6.1", "values": {"volume": 21.64, "a": 6.38}, "minus_measured": {"volume": 0.9, "a": 0.09}, "volume_above_measured_percent": 4.4}, {"method": "MS2", "program": "VASP 6.6.1", "values": {"volume": 20.24, "a": 6.239}, "minus_measured": {"volume": -0.5, "a": -0.051}, "volume_above_measured_percent": -2.4}, {"method": "OFR2", "program": "VASP 6.6.1", "values": {"volume": 20.38, "a": 6.254}, "minus_measured": {"volume": -0.36, "a": -0.036}, "volume_above_measured_percent": -1.7}, {"method": "revTPSS", "program": "VASP 6.6.1", "values": {"volume": 20.26, "a": 6.241}, "minus_measured": {"volume": -0.48, "a": -0.049}, "volume_above_measured_percent": -2.3}, {"method": "r²SCAN", "program": "our DFT code", "values": {"volume": 20.7, "a": 6.286}, "minus_measured": {"volume": -0.04, "a": -0.004}, "volume_above_measured_percent": -0.2}, {"method": "r²SCAN", "program": "VASP 6.6.1", "values": {"volume": 20.74, "a": 6.29}, "minus_measured": {"volume": 0.0, "a": 0.0}, "volume_above_measured_percent": 0.0}, {"method": "r²SCAN+D3", "program": "our DFT code", "values": {"volume": 20.36, "a": 6.252}, "minus_measured": {"volume": -0.38, "a": -0.038}, "volume_above_measured_percent": -1.8, "vCPU_hours": 0.071, "longest_run": "Our DFT code, r²SCAN+D3 relaxation (3 atoms, 7×7×7 k-mesh, 5 steps): 16 s on 4 vCPUs (Intel Xeon)"}, {"method": "r²SCAN+D4", "program": "our DFT code", "values": {"volume": 20.51, "a": 6.267}, "minus_measured": {"volume": -0.23, "a": -0.023}, "volume_above_measured_percent": -1.1, "vCPU_hours": 0.072, "longest_run": "Our DFT code, r²SCAN+D4 relaxation (3 atoms, 7×7×7 k-mesh, 5 steps): 17 s on 4 vCPUs (Intel Xeon)"}, {"method": "r²SCAN+rVV10", "program": "our DFT code", "values": {"volume": 20.44, "a": 6.26}, "minus_measured": {"volume": -0.3, "a": -0.03}, "volume_above_measured_percent": -1.4}], "functionals with a Hubbard U": [{"method": "PBE+U", "program": "our DFT code", "values": {"volume": 21.36, "a": 6.353}, "minus_measured": {"volume": 0.62, "a": 0.063}, "volume_above_measured_percent": 3.0, "vCPU_hours": 0.072, "longest_run": "Our DFT code, PBE+U relaxation (3 atoms, 15×15×15 k-mesh, 4 steps): 18 s on 4 vCPUs (AMD EPYC)"}], "hybrid functionals": [{"method": "B3LYP", "program": "our DFT code", "values": {"volume": 21.61, "a": 6.377}, "minus_measured": {"volume": 0.87, "a": 0.087}, "volume_above_measured_percent": 4.2, "vCPU_hours": 0.7, "longest_run": "Our DFT code, B3LYP single point (3 atoms, 5×5×5 k-mesh, spin-polarised): 51 s on 16 vCPUs (AMD EPYC)"}, {"method": "HSE06", "program": "our DFT code", "values": {"volume": 20.67, "a": 6.283}, "minus_measured": {"volume": -0.07, "a": -0.007}, "volume_above_measured_percent": -0.3}, {"method": "HSE06+D3", "program": "our DFT code", "values": {"volume": 19.63, "a": 6.176}, "minus_measured": {"volume": -1.11, "a": -0.114}, "volume_above_measured_percent": -5.3, "vCPU_hours": 0.64, "longest_run": "Our DFT code, HSE06+D3 relaxation (3 atoms, 5×5×5 k-mesh, 5 steps): 36 s on 16 vCPUs (AMD EPYC)"}, {"method": "HSEsol", "program": "our DFT code", "values": {"volume": 20.03, "a": 6.218}, "minus_measured": {"volume": -0.71, "a": -0.072}, "volume_above_measured_percent": -3.4, "vCPU_hours": 0.45, "longest_run": "Our DFT code, HSEsol relaxation (3 atoms, 5×5×5 k-mesh, 5 steps): 35 s on 16 vCPUs (AMD EPYC)"}, {"method": "PBE0", "program": "our DFT code", "values": {"volume": 20.66, "a": 6.282}, "minus_measured": {"volume": -0.08, "a": -0.008}, "volume_above_measured_percent": -0.4, "vCPU_hours": 0.56, "longest_run": "Our DFT code, PBE0 relaxation (3 atoms, 5×5×5 k-mesh, 4 steps): 39 s on 16 vCPUs (Intel Xeon)"}, {"method": "r²SCAN0", "program": "our DFT code", "values": {"volume": 20.44, "a": 6.259}, "minus_measured": {"volume": -0.3, "a": -0.031}, "volume_above_measured_percent": -1.5, "vCPU_hours": 0.71, "longest_run": "Our DFT code, r²SCAN0 relaxation (3 atoms, 5×5×5 k-mesh, 4 steps): 49 s on 16 vCPUs (AMD EPYC)"}, {"method": "r²SCANh", "program": "our DFT code", "values": {"volume": 20.58, "a": 6.274}, "minus_measured": {"volume": -0.16, "a": -0.016}, "volume_above_measured_percent": -0.8, "vCPU_hours": 0.75, "longest_run": "Our DFT code, r²SCANh relaxation (3 atoms, 5×5×5 k-mesh, 4 steps): 60 s on 16 vCPUs (Intel Xeon)"}]}, "without_a_value": [{"methods": ["r²SCAN in ABINIT"], "why": "Our set-up doesn't run it."}, {"methods": ["SCAN in VASP"], "why": "Our set-up doesn't run it."}, {"methods": ["r²SCAN-L in VASP"], "why": "Our set-up doesn't run it."}]}